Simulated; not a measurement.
{"formula": "NiWO4", "space_group": "P2/c", "property": "permittivity and refractive index", "units": {}, "notes": ["A static permittivity can change greatly with temperature where a phonon is soft.", "The starting structure is a measured one from the Crystallography Open Database, with 12 atoms in the primitive cell.", "The ground states with a U are in r²SCAN+U (U = 2.4 eV on Ni and 3 eV on W) and PBE+U (U = 6.2 eV on Ni and 6.2 eV on W).", "Each ground state has the lowest of a few collinear magnetic orders, which needn't be the real crystal's.", "A method without structure_from relaxed the crystal itself. Its time sums all of its runs on this crystal, with any search of magnetic orders. A method with structure_from starts from that ground state, whose runs its time leaves out, and so does one with relaxed_again_from, which then relaxes the crystal by its own method. Runs on elements and free atoms, which many crystals share, are mostly left out too. Machines differ, so like runs' times can differ severalfold. K-points are counted before symmetry."], "measured": [{"quantity": "static permittivity", "value": 12.4, "conditions": "at 95.2% of full density, by microwave resonance, on a polycrystal", "source": "Ramarao and Murthy, Dalton Transactions, 2015"}], "calculated": {"the local density approximation": [{"method": "LDA", "program": "dft", "structure_from": "LDA", "calculation": "the dielectric response", "magnetic_order_of_its_ground_state": "antiferromagnetic", "caution": "Some of these results are doubtful; see the notes after them.", "values": {"static permittivity": 24.1}, "details": {"static permittivity": "a mean over directions, with 22.9 along a, 21.5 across it in the plane of a and b, and 27.9 normal to that of the calculated P2/c cell"}, "minus_measured": {"static permittivity": 11.7}, "vCPU_hours": 33, "longest_run": "LDA DFPT Γ-point phonons, permittivity and Born charges with their ground state (24 atoms, 150 k-points, 600-point k-mesh for the field's response in a reduced basis, spin-polarised): 2.1 h on 16 vCPUs (AMD EPYC)", "notes_on_the_results": {"notes": ["In LDA, whose gaps are usually too narrow, the least direct gap is only 0.74 eV, so the index and the figures that follow from it may be too large."]}}], "GGAs": [{"method": "BLYP", "program": "dft", "structure_from": "BLYP", "calculation": "the dielectric response", "magnetic_order_of_its_ground_state": "antiferromagnetic", "caution": "Some of these results are doubtful; see the notes after them.", "values": {"static permittivity": 20.7}, "details": {"static permittivity": "a mean over directions, with 19 along a, 18 across it in the plane of a and b, and 25.3 normal to that of the calculated P2/c cell"}, "minus_measured": {"static permittivity": 8.3}, "vCPU_hours": 13, "longest_run": "BLYP DFPT Γ-point phonons, permittivity and Born charges with their ground state (24 atoms, 90 k-points, 480-point k-mesh for the field's response in a reduced basis, spin-polarised): 47 min on 16 vCPUs (AMD EPYC)", "notes_on_the_results": {"notes": ["In BLYP, whose gaps are usually too narrow, the least direct gap is only 1.28 eV, so the index and the figures that follow from it may be too large."]}}, {"method": "PBE", "program": "dft", "structure_from": "PBE", "calculation": "the dielectric response", "magnetic_order_of_its_ground_state": "antiferromagnetic", "caution": "Some of these results are doubtful; see the notes after them.", "values": {"static permittivity": 20.1}, "details": {"static permittivity": "a mean over directions, with 18.1 along a, 17.4 across it in the plane of a and b, and 24.9 normal to that of the calculated P2/c cell"}, "minus_measured": {"static permittivity": 7.7}, "vCPU_hours": 11, "longest_run": "PBE DFPT Γ-point phonons, permittivity and Born charges with their ground state (24 atoms, 90 k-points, 360-point k-mesh for the field's response in a reduced basis, spin-polarised): 40 min on 16 vCPUs (AMD EPYC)", "notes_on_the_results": {"notes": ["In PBE, whose gaps are usually too narrow, the least direct gap is only 1.23 eV, so the index and the figures that follow from it may be too large."]}}, {"method": "PBEsol", "program": "dft", "structure_from": "PBEsol", "calculation": "the dielectric response", "magnetic_order_of_its_ground_state": "antiferromagnetic", "caution": "Some of these results are doubtful; see the notes after them.", "values": {"static permittivity": 20.7}, "details": {"static permittivity": "a mean over directions, with 18.6 along a, 18 across it in the plane of a and b, and 25.6 normal to that of the calculated P2/c cell"}, "minus_measured": {"static permittivity": 8.3}, "vCPU_hours": 7.9, "longest_run": "PBEsol DFPT Γ-point phonons, permittivity and Born charges with their ground state (24 atoms, 100 k-points, 600-point k-mesh for the field's response in a reduced basis, spin-polarised): 29 min on 16 vCPUs (AMD EPYC)", "notes_on_the_results": {"notes": ["In PBEsol, whose gaps are usually too narrow, the least direct gap is only 1.04 eV, so the index and the figures that follow from it may be too large."]}}, {"method": "revPBE", "program": "dft", "structure_from": "revPBE", "calculation": "the dielectric response", "magnetic_order_of_its_ground_state": "antiferromagnetic", "caution": "Some of these results are doubtful; see the notes after them.", "values": {"static permittivity": 20.8}, "details": {"static permittivity": "a mean over directions, with 19.2 along a, 18.1 across it in the plane of a and b, and 25.1 normal to that of the calculated P2/c cell"}, "minus_measured": {"static permittivity": 8.4}, "vCPU_hours": 12, "longest_run": "revPBE DFPT Γ-point phonons, permittivity and Born charges with their ground state (24 atoms, 90 k-points, 360-point k-mesh for the field's response in a reduced basis, spin-polarised): 44 min on 16 vCPUs (AMD EPYC)", "notes_on_the_results": {"notes": ["In revPBE, whose gaps are usually too narrow, the least direct gap is only 1.30 eV, so the index and the figures that follow from it may be too large."]}}, {"method": "RPBE", "program": "dft", "structure_from": "RPBE", "calculation": "the dielectric response", "magnetic_order_of_its_ground_state": "antiferromagnetic", "caution": "Some of these results are doubtful; see the notes after them.", "values": {"static permittivity": 21.2}, "details": {"static permittivity": "a mean over directions, with 19.7 along a, 18.4 across it in the plane of a and b, and 25.4 normal to that of the calculated P2/c cell"}, "minus_measured": {"static permittivity": 8.8}, "vCPU_hours": 12, "longest_run": "RPBE DFPT Γ-point phonons, permittivity and Born charges with their ground state (24 atoms, 90 k-points, 360-point k-mesh for the field's response in a reduced basis, spin-polarised): 44 min on 16 vCPUs (AMD EPYC)", "notes_on_the_results": {"notes": ["In RPBE, whose gaps are usually too narrow, the least direct gap is only 1.32 eV, so the index and the figures that follow from it may be too large."]}}], "GGAs with dispersion forces": [{"method": "PBE+D3", "program": "dft", "structure_from": "PBE+D3", "calculation": "the dielectric response", "magnetic_order_of_its_ground_state": "antiferromagnetic", "caution": "Some of these results are doubtful; see the notes after them.", "values": {"static permittivity": 19.6}, "details": {"static permittivity": "a mean over directions, with 17.4 along a, 16.7 across it in the plane of a and b, and 24.7 normal to that of the calculated P2/c cell"}, "minus_measured": {"static permittivity": 7.2}, "vCPU_hours": 11, "longest_run": "PBE+D3 DFPT Γ-point phonons, permittivity and Born charges with their ground state (24 atoms, 96 k-points, 384-point k-mesh for the field's response in a reduced basis, spin-polarised): 43 min on 16 vCPUs (AMD EPYC)", "notes_on_the_results": {"notes": ["In PBE+D3, whose gaps are usually too narrow, the least direct gap is only 1.24 eV, so the index and the figures that follow from it may be too large."]}}, {"method": "revPBE+D3", "program": "dft", "structure_from": "revPBE+D3", "calculation": "the dielectric response", "magnetic_order_of_its_ground_state": "antiferromagnetic", "caution": "Some of these results are doubtful; see the notes after them.", "values": {"static permittivity": 19.4}, "details": {"static permittivity": "a mean over directions, with 17.2 along a, 16.5 across it in the plane of a and b, and 24.5 normal to that of the calculated P2/c cell"}, "minus_measured": {"static permittivity": 7.0}, "vCPU_hours": 7.3, "longest_run": "revPBE+D3 DFPT Γ-point phonons, permittivity and Born charges with their ground state (24 atoms, 96 k-points, 384-point k-mesh for the field's response in a reduced basis, spin-polarised): 27 min on 16 vCPUs (AMD EPYC)", "notes_on_the_results": {"notes": ["In revPBE+D3, whose gaps are usually too narrow, the least direct gap is only 1.29 eV, so the index and the figures that follow from it may be too large.", "D3's coefficients change steeply with this crystal's size, which may have given it a false cell, energy, modulus or magnetic order."]}}], "meta-GGAs": [{"method": "r²SCAN+D3, with HSE06's ε∞", "program": "dft", "structure_from": "r²SCAN+D3", "calculation": "the dielectric response", "magnetic_order_of_its_ground_state": "antiferromagnetic", "values": {"static permittivity": 14.8}, "details": {"static permittivity": "a mean over directions, with 11.9 along a, 12.1 across it in the plane of a and b, and 20.2 normal to that of the calculated P2/c cell"}, "minus_measured": {"static permittivity": 2.4}, "vCPU_hours": 41, "longest_run": "HSE06 DFPT permittivity and Born charges with their ground state (24 atoms, 18 k-points, spin-polarised): 37 min on 32 vCPUs (Intel Xeon)"}, {"method": "r²SCAN+D4, with HSE06's ε∞", "program": "dft", "structure_from": "r²SCAN+D4", "calculation": "the dielectric response", "magnetic_order_of_its_ground_state": "antiferromagnetic", "values": {"static permittivity": 14.8}, "details": {"static permittivity": "a mean over directions, with 12 along a, 12.1 across it in the plane of a and b, and 20.3 normal to that of the calculated P2/c cell"}, "minus_measured": {"static permittivity": 2.4}, "vCPU_hours": 25, "longest_run": "r²SCAN+D4 finite-difference Γ-point phonons with their ground state (24 atoms, 75 k-points, spin-polarised): 17 min on 16 vCPUs (AMD EPYC)"}, {"method": "r²SCAN+rVV10, with HSE06's ε∞", "program": "dft", "structure_from": "r²SCAN+rVV10", "calculation": "the dielectric response", "magnetic_order_of_its_ground_state": "antiferromagnetic", "values": {"static permittivity": 14.7}, "details": {"static permittivity": "a mean over directions, with 11.8 along a, 12 across it in the plane of a and b, and 20.2 normal to that of the calculated P2/c cell"}, "minus_measured": {"static permittivity": 2.3}, "vCPU_hours": 33, "longest_run": "r²SCAN+rVV10 finite-difference Γ-point phonons with their ground state (24 atoms, 75 k-points, spin-polarised): 44 min on 16 vCPUs (AMD EPYC)"}, {"method": "r²SCAN, with HSE06's ε∞", "program": "dft", "structure_from": "r²SCAN", "calculation": "the dielectric response", "magnetic_order_of_its_ground_state": "antiferromagnetic", "values": {"static permittivity": 15.0}, "details": {"static permittivity": "a mean over directions, with 12.2 along a, 12.2 across it in the plane of a and b, and 20.4 normal to that of the calculated P2/c cell"}, "minus_measured": {"static permittivity": 2.6}, "vCPU_hours": 34, "longest_run": "r²SCAN finite-difference Γ-point phonons with their ground state (24 atoms, 75 k-points, spin-polarised): 40 min on 16 vCPUs (AMD EPYC)"}], "functionals with a Hubbard U": [{"method": "PBE+U", "program": "dft", "structure_from": "PBE+U", "calculation": "the dielectric response", "magnetic_order_of_its_ground_state": "antiferromagnetic", "values": {"static permittivity": 16.1}, "details": {"static permittivity": "a mean over directions, with 13.8 along a, 13.4 across it in the plane of a and b, and 21.2 normal to that of the calculated P2/c cell"}, "minus_measured": {"static permittivity": 3.7}, "vCPU_hours": 4.5, "longest_run": "PBE+U DFPT Γ-point phonons, permittivity and Born charges with their ground state (24 atoms, 36 k-points, 144-point k-mesh for the field's response in a reduced basis, spin-polarised): 17 min on 16 vCPUs (AMD EPYC)"}, {"method": "PBEsol+U, on the crystal relaxed again in that, with a U of 6.2 eV on Ni and 6.2 eV on W", "program": "dft", "relaxed_again_from": "r²SCAN+U", "calculation": "the dielectric response", "magnetic_order_of_its_ground_state": "antiferromagnetic", "values": {"static permittivity": 15.3}, "details": {"static permittivity": "a mean over directions, with 12.7 along a, 12.7 across it in the plane of a and b, and 20.4 normal to that of the calculated P2/c cell"}, "minus_measured": {"static permittivity": 2.9}, "vCPU_hours": 10, "longest_run": "PBEsol+U DFPT Γ-point phonons, permittivity and Born charges with their ground state (24 atoms, 36 k-points, 144-point k-mesh for the field's response in a reduced basis, spin-polarised): 35 min on 16 vCPUs (AMD EPYC)"}, {"method": "r²SCAN+U, with HSE06's ε∞", "program": "dft", "structure_from": "r²SCAN+U", "calculation": "the dielectric response", "magnetic_order_of_its_ground_state": "antiferromagnetic", "caution": "Some of these results are doubtful; see the notes after them.", "values": {"static permittivity": 14.6}, "details": {"static permittivity": "a mean over directions, with 12.1 along a, 11.9 across it in the plane of a and b, and 19.7 normal to that of the calculated P2/c cell"}, "minus_measured": {"static permittivity": 2.2}, "vCPU_hours": 20, "longest_run": "r²SCAN+U finite-difference Γ-point phonons with their ground state (24 atoms, 36 k-points, spin-polarised): 25 min on 16 vCPUs (AMD EPYC)", "notes_on_the_results": {"notes": ["The field's k-mesh was a little too coarse. So the response is corrected by half of the change that PBEsol+U shows from that mesh to a converged one, since HSE06's electronic permittivity changed by about that share in our tests."]}}], "hybrid functionals": [{"method": "B3LYP", "program": "dft", "structure_from": "B3LYP", "calculation": "the dielectric response", "magnetic_order_of_its_ground_state": "antiferromagnetic", "values": {"static permittivity": 15.8}, "details": {"static permittivity": "a mean over directions, with 13.7 along a, 13.1 across it in the plane of a and b, and 20.6 normal to that of the calculated P2/c cell"}, "minus_measured": {"static permittivity": 3.4}, "vCPU_hours": 47, "longest_run": "B3LYP DFPT Γ-point phonons with their ground state (24 atoms, 18 k-points, spin-polarised): 75 min on 32 vCPUs (Intel Xeon)"}, {"method": "HSE06", "program": "dft", "structure_from": "HSE06", "calculation": "the dielectric response", "magnetic_order_of_its_ground_state": "antiferromagnetic", "values": {"static permittivity": 14.8}, "details": {"static permittivity": "a mean over directions, with 12.7 along a, 12.2 across it in the plane of a and b, and 19.5 normal to that of the calculated P2/c cell"}, "minus_measured": {"static permittivity": 2.4}, "vCPU_hours": 56, "longest_run": "HSE06 DFPT Γ-point phonons with their ground state (24 atoms, 18 k-points, spin-polarised): 91 min on 32 vCPUs (Intel Xeon)"}, {"method": "HSE06+D3", "program": "dft", "structure_from": "HSE06+D3", "calculation": "the dielectric response", "magnetic_order_of_its_ground_state": "antiferromagnetic", "caution": "Some of these results are doubtful; see the notes after them.", "values": {"static permittivity": 14.2}, "details": {"static permittivity": "a mean over directions, with 12 along a, 11.7 across it in the plane of a and b, and 19 normal to that of the calculated P2/c cell"}, "minus_measured": {"static permittivity": 1.8}, "vCPU_hours": 57, "longest_run": "HSE06+D3 DFPT Γ-point phonons with their ground state (24 atoms, 18 k-points, spin-polarised): 80 min on 32 vCPUs (AMD EPYC)", "notes_on_the_results": {"notes": ["D3's coefficients change steeply with this crystal's size, which may have given it a false cell, energy, modulus or magnetic order."]}}, {"method": "HSEsol", "program": "dft", "structure_from": "HSEsol", "calculation": "the dielectric response", "magnetic_order_of_its_ground_state": "antiferromagnetic", "values": {"static permittivity": 14.3}, "details": {"static permittivity": "a mean over directions, with 12 along a, 11.8 across it in the plane of a and b, and 19.1 normal to that of the calculated P2/c cell"}, "minus_measured": {"static permittivity": 1.9}, "vCPU_hours": 61, "longest_run": "HSEsol DFPT Γ-point phonons with their ground state (24 atoms, 18 k-points, spin-polarised): 90 min on 32 vCPUs (Intel Xeon)"}, {"method": "PBE0", "program": "dft", "structure_from": "PBE0", "calculation": "the dielectric response", "magnetic_order_of_its_ground_state": "antiferromagnetic", "values": {"static permittivity": 14.7}, "details": {"static permittivity": "a mean over directions, with 12.6 along a, 12.1 across it in the plane of a and b, and 19.4 normal to that of the calculated P2/c cell"}, "minus_measured": {"static permittivity": 2.3}, "vCPU_hours": 40, "longest_run": "PBE0 DFPT Γ-point phonons with their ground state (24 atoms, 18 k-points, spin-polarised): 61 min on 32 vCPUs (Intel Xeon)"}]}, "without_a_value": [{"methods": ["the dielectric response, on r²SCANh"], "why": "It ran, and gave no value of this that we count. Its report says: A magnet's response isn't set up here in r²SCANh."}, {"methods": ["the dielectric response, on r²SCAN0"], "why": "It ran, and gave no value of this that we count. Its report says: A magnet's response isn't set up here in r²SCAN0."}]}